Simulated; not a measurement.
{"formula": "YTiO3", "space_group": "Pnma", "property": "magnetic order and moments", "units": {"net spin moment": "μB per formula unit", "spin moment of Ti": "μB"}, "notes": ["A real order can be non-collinear, or repeat over a longer distance than any of the few arrangements that are calculated.", "A measured moment includes the orbital part, which a calculation without spin–orbit coupling leaves out.", "An ordered moment that is measured by neutrons includes the orbital part, and in an antiferromagnet is lowered by zero-point fluctuations of the spins, while a calculated one is the spin within a sphere.", "An atom's calculated moment is the spin within a sphere whose radius is about 0.4 of its shortest bond. That isn't what is measured: in an ionic crystal it leaves out part of the ion's spin, a tenth in one test. So no difference from a measured moment is worked out.", "The measured volume is a single paper's, mostly at room temperature, and other papers' can differ from it by 1 or 2%.", "A ground state's magnetic order is among collinear orders.", "A ground state's net spin moment is of the spins alone.", "A ground state's spin moment of Ti is of the spin within an atomic sphere.", "A hybrid's magnetic order is among a few collinear orders from r²SCAN's search.", "The starting structure is a measured one from the Crystallography Open Database, with 20 atoms in the primitive cell.", "The ground states with a U are in r²SCAN+U (U = 1.4 eV on Ti).", "Each ground state has the lowest of a few collinear magnetic orders, which needn't be the real crystal's.", "A method without structure_from relaxed the crystal itself. Its time sums all of its runs on this crystal, with any search of magnetic orders. A method with structure_from starts from that ground state, whose runs its time leaves out, and so does one with relaxed_again_from, which then relaxes the crystal by its own method. Runs on elements and free atoms, which many crystals share, are mostly left out too. Machines differ, so like runs' times can differ severalfold. K-points are counted before symmetry."], "notes_on_several_methods": [{"methods": ["LDA", "BLYP", "PBE", "PBEsol", "revPBE", "RPBE", "BEEF-vdW", "optB86b-vdW", "PBE+D3", "rev-vdW-DF2", "revPBE+D3", "rVV10", "vdW-DF-cx", "vdW-DF2", "vdW-DF3-opt2", "revTPSS"], "note": "The ground state's runs didn't search the filling of the open d or f shell, so a state of lower energy, perhaps with a gap, may have been missed."}], "measured": [{"quantity": "magnetic order", "value": "ferromagnetic", "conditions": "with smaller G-type and A-type antiferromagnetic components, at 10 K, by neutron diffraction, on a single crystal", "source": "Ulrich et al., arXiv:cond-mat/0209400, 2002"}, {"quantity": "net moment", "value": 0.84, "conditions": "in a field of 7 T along the easy axis, at 5 K, by SQUID magnetometry, on a single crystal", "source": "Kovaleva et al., arXiv:0708.1702, 2007"}, {"quantity": "ordered moment of Ti", "value": 0.753, "conditions": "the component along the 7.6 Å axis, at 2 K, by neutron diffraction, on a powder", "source": "Komarek et al., arXiv:cond-mat/0701452, 2007"}], "calculated": {"the local density approximation": [{"method": "LDA", "program": "our DFT code", "qualified_as": {"net spin moment": "in its own antiferromagnetic order"}, "values": {"magnetic order": "antiferromagnetic", "net spin moment": 0.0, "spin moment of Ti": 0.34}, "minus_measured": {"net spin moment": -0.84}, "volume_above_measured_percent": -5.4, "vCPU_hours": 5.8, "longest_run": "Our DFT code, LDA single point (20 atoms, 90 k-points, spin-polarised, light settings): 2.7 min on 16 vCPUs (Intel Xeon)"}], "GGAs": [{"method": "BLYP", "program": "our DFT code", "values": {"magnetic order": "ferromagnetic", "net spin moment": 1.0, "spin moment of Ti": 0.66}, "minus_measured": {"net spin moment": 0.16}, "volume_above_measured_percent": 4.3, "vCPU_hours": 5.2, "longest_run": "Our DFT code, BLYP relaxation (40 atoms, 96 k-points, spin-polarised, 7 steps): 3.5 min on 16 vCPUs (AMD EPYC)"}, {"method": "PBE", "program": "our DFT code", "values": {"magnetic order": "ferromagnetic", "net spin moment": 1.0, "spin moment of Ti": 0.63}, "minus_measured": {"net spin moment": 0.16}, "volume_above_measured_percent": 1.1, "vCPU_hours": 4.9, "longest_run": "Our DFT code, PBE relaxation (40 atoms, 96 k-points, spin-polarised, 9 steps): 5.1 min on 16 vCPUs (Intel Xeon)"}, {"method": "PBEsol", "program": "our DFT code", "qualified_as": {"magnetic order": "undecided"}, "values": {"magnetic order": "ferromagnetic", "net spin moment": 1.0, "spin moment of Ti": 0.6}, "minus_measured": {"net spin moment": 0.16}, "volume_above_measured_percent": -2.4, "vCPU_hours": 5.6, "longest_run": "Our DFT code, PBEsol relaxation (40 atoms, 96 k-points, spin-polarised, 9 steps): 5.0 min on 16 vCPUs (Intel Xeon)"}, {"method": "revPBE", "program": "our DFT code", "values": {"magnetic order": "ferromagnetic", "net spin moment": 1.0, "spin moment of Ti": 0.65}, "minus_measured": {"net spin moment": 0.16}, "volume_above_measured_percent": 3.0, "vCPU_hours": 5.4, "longest_run": "Our DFT code, revPBE relaxation (40 atoms, 96 k-points, spin-polarised, 7 steps): 5.7 min on 16 vCPUs (Intel Xeon)"}, {"method": "RPBE", "program": "our DFT code", "values": {"magnetic order": "ferromagnetic", "net spin moment": 1.0, "spin moment of Ti": 0.65}, "minus_measured": {"net spin moment": 0.16}, "volume_above_measured_percent": 3.7, "vCPU_hours": 5.0, "longest_run": "Our DFT code, RPBE relaxation (40 atoms, 96 k-points, spin-polarised, 10 steps): 6.0 min on 16 vCPUs (Intel Xeon)"}], "GGAs with dispersion forces": [{"method": "BEEF-vdW", "program": "VASP 6.6.1", "values": {"magnetic order": "ferromagnetic", "net spin moment": 1.0, "spin moment of Ti": 0.66}, "minus_measured": {"net spin moment": 0.16}, "volume_above_measured_percent": 2.3}, {"method": "optB86b-vdW", "program": "VASP 6.6.1", "values": {"magnetic order": "ferromagnetic", "net spin moment": 1.0, "spin moment of Ti": 0.62}, "minus_measured": {"net spin moment": 0.16}, "volume_above_measured_percent": -1.1}, {"method": "PBE+D3", "program": "our DFT code", "values": {"magnetic order": "ferromagnetic", "net spin moment": 1.0, "spin moment of Ti": 0.62}, "minus_measured": {"net spin moment": 0.16}, "volume_above_measured_percent": -1.0, "vCPU_hours": 6.5, "longest_run": "Our DFT code, PBE+D3 relaxation (40 atoms, 96 k-points, spin-polarised, 9 steps): 8.6 min on 16 vCPUs (Intel Xeon)"}, {"method": "rev-vdW-DF2", "program": "VASP 6.6.1", "qualified_as": {"magnetic order": "undecided"}, "values": {"magnetic order": "ferromagnetic", "net spin moment": 1.0, "spin moment of Ti": 0.62}, "minus_measured": {"net spin moment": 0.16}, "volume_above_measured_percent": -0.5}, {"method": "revPBE+D3", "program": "our DFT code", "values": {"magnetic order": "ferromagnetic", "net spin moment": 1.0, "spin moment of Ti": 0.63}, "minus_measured": {"net spin moment": 0.16}, "volume_above_measured_percent": -1.2, "vCPU_hours": 5.0, "longest_run": "Our DFT code, revPBE+D3 relaxation (40 atoms, 96 k-points, spin-polarised, 7 steps): 3.2 min on 16 vCPUs (Intel Xeon)"}, {"method": "rVV10", "program": "VASP 6.6.1", "qualified_as": {"magnetic order": "undecided"}, "values": {"magnetic order": "ferromagnetic", "net spin moment": 1.0, "spin moment of Ti": 0.64}, "minus_measured": {"net spin moment": 0.16}, "volume_above_measured_percent": 2.4}, {"method": "vdW-DF-cx", "program": "VASP 6.6.1", "qualified_as": {"magnetic order": "undecided"}, "values": {"magnetic order": "ferromagnetic", "net spin moment": 1.0, "spin moment of Ti": 0.62}, "minus_measured": {"net spin moment": 0.16}, "volume_above_measured_percent": -1.7}, {"method": "vdW-DF2", "program": "VASP 6.6.1", "qualified_as": {"magnetic order": "undecided"}, "values": {"magnetic order": "ferromagnetic", "net spin moment": 1.0, "spin moment of Ti": 0.67}, "minus_measured": {"net spin moment": 0.16}, "volume_above_measured_percent": 6.2}, {"method": "vdW-DF3-opt2", "program": "VASP 6.6.1", "qualified_as": {"magnetic order": "undecided"}, "values": {"magnetic order": "ferromagnetic", "net spin moment": 1.0, "spin moment of Ti": 0.62}, "minus_measured": {"net spin moment": 0.16}, "volume_above_measured_percent": -1.0}], "meta-GGAs": [{"method": "LAK", "program": "VASP 6.6.1", "values": {"magnetic order": "ferromagnetic", "net spin moment": 1.0, "spin moment of Ti": 0.67}, "minus_measured": {"net spin moment": 0.16}, "volume_above_measured_percent": 2.5}, {"method": "MS2", "program": "VASP 6.6.1", "values": {"magnetic order": "ferromagnetic", "net spin moment": 1.0, "spin moment of Ti": 0.65}, "minus_measured": {"net spin moment": 0.16}, "volume_above_measured_percent": -0.4}, {"method": "revTPSS", "program": "VASP 6.6.1", "qualified_as": {"magnetic order": "undecided"}, "values": {"magnetic order": "ferromagnetic", "net spin moment": 1.0, "spin moment of Ti": 0.62}, "minus_measured": {"net spin moment": 0.16}, "volume_above_measured_percent": -0.3}, {"method": "r²SCAN", "program": "our DFT code", "values": {"magnetic order": "ferromagnetic", "net spin moment": 1.0, "spin moment of Ti": 0.65}, "minus_measured": {"net spin moment": 0.16}, "volume_above_measured_percent": -0.4, "vCPU_hours": 3.8, "longest_run": "Our DFT code, r²SCAN relaxation (20 atoms, 180 k-points, spin-polarised, 7 steps): 2.5 min on 16 vCPUs (Intel Xeon)"}, {"method": "r²SCAN", "program": "VASP 6.6.1", "values": {"magnetic order": "ferromagnetic", "net spin moment": 1.0, "spin moment of Ti": 0.65}, "minus_measured": {"net spin moment": 0.16}, "volume_above_measured_percent": -0.3}, {"method": "r²SCAN+D3", "program": "our DFT code", "values": {"magnetic order": "ferromagnetic", "net spin moment": 1.0, "spin moment of Ti": 0.65}, "minus_measured": {"net spin moment": 0.16}, "volume_above_measured_percent": -1.4, "vCPU_hours": 4.1, "longest_run": "Our DFT code, r²SCAN+D3 relaxation (20 atoms, 180 k-points, spin-polarised, 8 steps): 85 s on 16 vCPUs (AMD EPYC)"}, {"method": "r²SCAN+D4", "program": "our DFT code", "values": {"magnetic order": "ferromagnetic", "net spin moment": 1.0, "spin moment of Ti": 0.65}, "minus_measured": {"net spin moment": 0.16}, "volume_above_measured_percent": -1.1, "vCPU_hours": 3.5, "longest_run": "Our DFT code, r²SCAN+D4 relaxation (20 atoms, 200 k-points, spin-polarised, 4 steps): 96 s on 16 vCPUs (AMD EPYC)"}, {"method": "r²SCAN+rVV10", "program": "our DFT code", "values": {"magnetic order": "ferromagnetic", "net spin moment": 1.0, "spin moment of Ti": 0.65}, "minus_measured": {"net spin moment": 0.16}, "volume_above_measured_percent": -1.2, "vCPU_hours": 4.8, "longest_run": "Our DFT code, r²SCAN+rVV10 single point (40 atoms, 100 k-points, spin-polarised): 2.5 min on 16 vCPUs (Intel Xeon)"}, {"method": "SCAN", "program": "VASP 6.6.1", "values": {"magnetic order": "ferromagnetic", "net spin moment": 1.0, "spin moment of Ti": 0.65}, "minus_measured": {"net spin moment": 0.16}, "volume_above_measured_percent": -0.7}], "functionals with a Hubbard U": [{"method": "r²SCAN+U", "program": "our DFT code", "values": {"magnetic order": "ferromagnetic", "net spin moment": 1.0, "spin moment of Ti": 0.68}, "minus_measured": {"net spin moment": 0.16}, "volume_above_measured_percent": 0.6, "vCPU_hours": 3.0, "longest_run": "Our DFT code, r²SCAN+U relaxation (20 atoms, 90 k-points, spin-polarised, 10 steps): 3.0 min on 16 vCPUs (AMD EPYC)"}], "hybrid functionals": [{"method": "B3LYP", "program": "our DFT code", "values": {"magnetic order": "ferromagnetic", "net spin moment": 1.0, "spin moment of Ti": 0.68}, "minus_measured": {"net spin moment": 0.16}, "volume_above_measured_percent": 2.5, "vCPU_hours": 22, "longest_run": "Our DFT code, B3LYP relaxation (20 atoms, 32 k-points, spin-polarised, 9 steps): 18 min on 16 vCPUs (AMD EPYC)"}, {"method": "HSE06", "program": "our DFT code", "values": {"magnetic order": "ferromagnetic", "net spin moment": 1.0, "spin moment of Ti": 0.67}, "minus_measured": {"net spin moment": 0.16}, "volume_above_measured_percent": -0.4, "vCPU_hours": 23, "longest_run": "Our DFT code, HSE06 relaxation (20 atoms, 32 k-points, spin-polarised, 5 steps): 21 min on 16 vCPUs (Intel Xeon)"}, {"method": "HSE06+D3", "program": "our DFT code", "values": {"magnetic order": "ferromagnetic", "net spin moment": 1.0, "spin moment of Ti": 0.66}, "minus_measured": {"net spin moment": 0.16}, "volume_above_measured_percent": -3.1, "vCPU_hours": 19, "longest_run": "Our DFT code, HSE06+D3 relaxation (20 atoms, 32 k-points, spin-polarised, 7 steps): 18 min on 16 vCPUs (Intel Xeon)"}, {"method": "HSEsol", "program": "our DFT code", "values": {"magnetic order": "ferromagnetic", "net spin moment": 1.0, "spin moment of Ti": 0.65}, "minus_measured": {"net spin moment": 0.16}, "volume_above_measured_percent": -2.9, "vCPU_hours": 19, "longest_run": "Our DFT code, HSEsol relaxation (20 atoms, 32 k-points, spin-polarised, 6 steps): 22 min on 16 vCPUs (Intel Xeon)"}, {"method": "PBE0", "program": "our DFT code", "values": {"magnetic order": "ferromagnetic", "net spin moment": 1.0, "spin moment of Ti": 0.67}, "minus_measured": {"net spin moment": 0.16}, "volume_above_measured_percent": -0.4, "vCPU_hours": 28, "longest_run": "Our DFT code, PBE0 relaxation (20 atoms, 32 k-points, spin-polarised, 5 steps): 40 min on 16 vCPUs (Intel Xeon)"}, {"method": "r²SCAN0", "program": "our DFT code", "values": {"magnetic order": "ferromagnetic", "net spin moment": 1.0, "spin moment of Ti": 0.69}, "minus_measured": {"net spin moment": 0.16}, "volume_above_measured_percent": -1.0, "vCPU_hours": 18, "longest_run": "Our DFT code, r²SCAN0 relaxation (20 atoms, 32 k-points, spin-polarised, 6 steps): 14 min on 16 vCPUs (Intel Xeon)"}, {"method": "r²SCANh", "program": "our DFT code", "values": {"magnetic order": "ferromagnetic", "net spin moment": 1.0, "spin moment of Ti": 0.67}, "minus_measured": {"net spin moment": 0.16}, "volume_above_measured_percent": -0.6, "vCPU_hours": 17, "longest_run": "Our DFT code, r²SCANh relaxation (20 atoms, 32 k-points, spin-polarised, 5 steps): 14 min on 16 vCPUs (AMD EPYC)"}]}, "without_a_value": [{"methods": ["AM05 in VASP"], "why": "Our set-up doesn't run it."}, {"methods": ["optB88-vdW in VASP"], "why": "Our set-up doesn't run it."}, {"methods": ["OFR2 in VASP"], "why": "Our set-up doesn't run it."}, {"methods": ["r²SCAN-L in VASP"], "why": "Our set-up doesn't run it."}]}